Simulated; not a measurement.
{"formula": "SrTiO3", "space_group": "Pm-3m", "property": "cell", "units": {"volume": "Å³ per atom", "a": "Å"}, "notes": ["The measured volume is a single paper's, mostly at room temperature, and other papers' can differ from it by 1 or 2%.", "A calculated cell leaves out zero-point and thermal expansion, unless its method names them.", "The starting structure is a measured one from the Crystallography Open Database, with 5 atoms in the primitive cell.", "A method without structure_from relaxed the crystal itself. Its time sums all of its runs on this crystal, with any search of magnetic orders. A method with structure_from starts from that ground state, whose runs its time leaves out, and so does one with relaxed_again_from, which then relaxes the crystal by its own method. Runs on elements and free atoms, which many crystals share, are mostly left out too. Machines differ, so like runs' times can differ severalfold. K-points are counted before symmetry."], "measured": [{"quantity": "volume", "value": 11.91, "conditions": "at an unlisted temperature", "source": "Longo et al., Physical Chemistry Chemical Physics, 2010; COD 7212245"}, {"quantity": "a", "value": 3.905, "conditions": "at an unlisted temperature", "source": "Longo et al., Physical Chemistry Chemical Physics, 2010; COD 7212245"}], "calculated": {"learned potentials": [{"method": "MACE-MPA-0 (a learned potential that was trained on PBE), at its own relaxed structure and not DFT's", "program": "UPET 0.3.1; MACE 0.3.16; ASE 3.30", "calculation": "a look by learned potentials", "values": {"volume": 12.26}, "minus_measured": {"volume": 0.35}, "vCPU_hours": 0.62, "longest_run": "The learned potentials MACE-MPA-0, PET-MAD, PET-OMat and PET-OMATPES, relaxation in each (28 atoms): 50 s on 4 vCPUs (AMD EPYC)", "time_is_shared_with": ["PET-MAD", "PET-OMATPES", "PET-OMat"]}, {"method": "PET-MAD (a learned potential that was trained on r²SCAN), at its own relaxed structure and not DFT's", "program": "UPET 0.3.1; MACE 0.3.16; ASE 3.30", "calculation": "a look by learned potentials", "values": {"volume": 11.92}, "minus_measured": {"volume": 0.01}, "vCPU_hours": 0.62, "longest_run": "The learned potentials MACE-MPA-0, PET-MAD, PET-OMat and PET-OMATPES, relaxation in each (28 atoms): 50 s on 4 vCPUs (AMD EPYC)", "time_is_shared_with": ["PET-OMATPES", "PET-OMat", "MACE-MPA-0"]}, {"method": "PET-OMat (a learned potential that was trained on PBE), at its own relaxed structure and not DFT's", "program": "UPET 0.3.1; MACE 0.3.16; ASE 3.30", "calculation": "a look by learned potentials", "values": {"volume": 12.26}, "minus_measured": {"volume": 0.35}, "vCPU_hours": 0.62, "longest_run": "The learned potentials MACE-MPA-0, PET-MAD, PET-OMat and PET-OMATPES, relaxation in each (28 atoms): 50 s on 4 vCPUs (AMD EPYC)", "time_is_shared_with": ["PET-MAD", "PET-OMATPES", "MACE-MPA-0"]}, {"method": "PET-OMATPES (a learned potential that was trained on r²SCAN), at its own relaxed structure and not DFT's", "program": "UPET 0.3.1; MACE 0.3.16; ASE 3.30", "calculation": "a look by learned potentials", "values": {"volume": 11.98}, "minus_measured": {"volume": 0.07}, "vCPU_hours": 0.62, "longest_run": "The learned potentials MACE-MPA-0, PET-MAD, PET-OMat and PET-OMATPES, relaxation in each (28 atoms): 50 s on 4 vCPUs (AMD EPYC)", "time_is_shared_with": ["PET-MAD", "PET-OMat", "MACE-MPA-0"]}], "the local density approximation": [{"method": "LDA", "program": "our DFT code", "values": {"volume": 11.45, "a": 3.854}, "minus_measured": {"volume": -0.46, "a": -0.051}, "volume_above_measured_percent": -3.9, "vCPU_hours": 0.016, "longest_run": "Our DFT code, LDA single point (5 atoms, 256 k-points, spin-polarised): 5 s on 4 vCPUs (Intel Xeon)"}], "GGAs": [{"method": "AM05", "program": "VASP 6.6.1", "values": {"volume": 11.83, "a": 3.896}, "minus_measured": {"volume": -0.08, "a": -0.009}, "volume_above_measured_percent": -0.7}, {"method": "BLYP", "program": "our DFT code", "values": {"volume": 12.54, "a": 3.972}, "minus_measured": {"volume": 0.63, "a": 0.067}, "volume_above_measured_percent": 5.3, "vCPU_hours": 0.019, "longest_run": "Our DFT code, BLYP single point (5 atoms, 128 k-points, spin-polarised): 8 s on 4 vCPUs (Intel Xeon)"}, {"method": "PBE", "program": "VASP 6.6.1", "values": {"volume": 12.19, "a": 3.935}, "minus_measured": {"volume": 0.28, "a": 0.03}, "volume_above_measured_percent": 2.4}, {"method": "PBE", "program": "our DFT code", "values": {"volume": 12.2, "a": 3.936}, "minus_measured": {"volume": 0.29, "a": 0.031}, "volume_above_measured_percent": 2.4, "vCPU_hours": 0.027, "longest_run": "Our DFT code, PBE relaxation (5 atoms, 128 k-points, 4 steps): 10 s on 4 vCPUs (Intel Xeon)"}, {"method": "PBEsol", "program": "our DFT code", "values": {"volume": 11.78, "a": 3.891}, "minus_measured": {"volume": -0.13, "a": -0.014}, "volume_above_measured_percent": -1.1, "vCPU_hours": 0.011, "longest_run": "Our DFT code, PBEsol relaxation (5 atoms, 128 k-points, 4 steps): 3 s on 4 vCPUs (Intel Xeon)"}, {"method": "PBEsol", "program": "VASP 6.6.1", "values": {"volume": 11.79, "a": 3.892}, "minus_measured": {"volume": -0.12, "a": -0.013}, "volume_above_measured_percent": -1.0}, {"method": "revPBE", "program": "our DFT code", "values": {"volume": 12.44, "a": 3.962}, "minus_measured": {"volume": 0.53, "a": 0.057}, "volume_above_measured_percent": 4.5, "vCPU_hours": 0.012, "longest_run": "Our DFT code, revPBE relaxation (5 atoms, 128 k-points, 5 steps): 4 s on 4 vCPUs (Intel Xeon)"}, {"method": "RPBE", "program": "our DFT code", "values": {"volume": 12.53, "a": 3.972}, "minus_measured": {"volume": 0.62, "a": 0.067}, "volume_above_measured_percent": 5.2, "vCPU_hours": 0.014, "longest_run": "Our DFT code, RPBE relaxation (5 atoms, 128 k-points, 5 steps): 4 s on 4 vCPUs (Intel Xeon)"}], "GGAs with dispersion forces": [{"method": "BEEF-vdW", "program": "VASP 6.6.1", "values": {"volume": 12.31, "a": 3.949}, "minus_measured": {"volume": 0.4, "a": 0.044}, "volume_above_measured_percent": 3.4}, {"method": "optB86b-vdW", "program": "VASP 6.6.1", "values": {"volume": 11.96, "a": 3.91}, "minus_measured": {"volume": 0.05, "a": 0.005}, "volume_above_measured_percent": 0.4}, {"method": "optB88-vdW", "program": "VASP 6.6.1", "values": {"volume": 12.06, "a": 3.922}, "minus_measured": {"volume": 0.15, "a": 0.017}, "volume_above_measured_percent": 1.3}, {"method": "PBE+D3", "program": "our DFT code", "values": {"volume": 11.95, "a": 3.91}, "minus_measured": {"volume": 0.04, "a": 0.005}, "volume_above_measured_percent": 0.4, "vCPU_hours": 0.019, "longest_run": "Our DFT code, PBE+D3 relaxation (5 atoms, 128 k-points, 4 steps): 6 s on 4 vCPUs (Intel Xeon)"}, {"method": "rev-vdW-DF2", "program": "VASP 6.6.1", "values": {"volume": 11.98, "a": 3.913}, "minus_measured": {"volume": 0.07, "a": 0.008}, "volume_above_measured_percent": 0.6}, {"method": "revPBE+D3", "program": "our DFT code", "values": {"volume": 11.96, "a": 3.911}, "minus_measured": {"volume": 0.05, "a": 0.006}, "volume_above_measured_percent": 0.5, "vCPU_hours": 0.013, "longest_run": "Our DFT code, revPBE+D3 single point (5 atoms, 128 k-points, spin-polarised): 3 s on 4 vCPUs (Intel Xeon)"}, {"method": "rVV10", "program": "VASP 6.6.1", "values": {"volume": 12.3, "a": 3.947}, "minus_measured": {"volume": 0.39, "a": 0.042}, "volume_above_measured_percent": 3.3}, {"method": "vdW-DF-cx", "program": "VASP 6.6.1", "values": {"volume": 11.86, "a": 3.9}, "minus_measured": {"volume": -0.05, "a": -0.005}, "volume_above_measured_percent": -0.4}, {"method": "vdW-DF2", "program": "VASP 6.6.1", "values": {"volume": 12.72, "a": 3.992}, "minus_measured": {"volume": 0.81, "a": 0.087}, "volume_above_measured_percent": 6.8}, {"method": "vdW-DF3-opt2", "program": "VASP 6.6.1", "values": {"volume": 11.93, "a": 3.907}, "minus_measured": {"volume": 0.02, "a": 0.002}, "volume_above_measured_percent": 0.2}], "meta-GGAs": [{"method": "LAK", "program": "VASP 6.6.1", "values": {"volume": 12.19, "a": 3.935}, "minus_measured": {"volume": 0.28, "a": 0.03}, "volume_above_measured_percent": 2.3}, {"method": "MS2", "program": "VASP 6.6.1", "values": {"volume": 11.91, "a": 3.905}, "minus_measured": {"volume": 0.0, "a": 0.0}, "volume_above_measured_percent": 0.0}, {"method": "revTPSS", "program": "VASP 6.6.1", "values": {"volume": 12.02, "a": 3.917}, "minus_measured": {"volume": 0.11, "a": 0.012}, "volume_above_measured_percent": 0.9}, {"method": "r²SCAN", "program": "our DFT code", "values": {"volume": 11.93, "a": 3.907}, "minus_measured": {"volume": 0.02, "a": 0.002}, "volume_above_measured_percent": 0.1, "vCPU_hours": 0.047, "longest_run": "Our DFT code, r²SCAN single point (5 atoms, 128 k-points, spin-polarised): 12 s on 4 vCPUs (Intel Xeon)"}, {"method": "r²SCAN", "program": "VASP 6.6.1", "values": {"volume": 11.92, "a": 3.906}, "minus_measured": {"volume": 0.01, "a": 0.001}, "volume_above_measured_percent": 0.1}, {"method": "r²SCAN", "program": "ABINIT 10.8.3", "values": {"volume": 11.96, "a": 3.91}, "minus_measured": {"volume": 0.05, "a": 0.005}, "volume_above_measured_percent": 0.4}, {"method": "r²SCAN+D3", "program": "our DFT code", "values": {"volume": 11.82, "a": 3.895}, "minus_measured": {"volume": -0.09, "a": -0.01}, "volume_above_measured_percent": -0.8, "vCPU_hours": 0.018, "longest_run": "Our DFT code, r²SCAN+D3 relaxation (5 atoms, 128 k-points, 4 steps): 6 s on 4 vCPUs (Intel Xeon)"}, {"method": "r²SCAN+D4", "program": "our DFT code", "values": {"volume": 11.86, "a": 3.899}, "minus_measured": {"volume": -0.05, "a": -0.006}, "volume_above_measured_percent": -0.4, "vCPU_hours": 0.018, "longest_run": "Our DFT code, r²SCAN+D4 single point (5 atoms, 128 k-points, spin-polarised): 5 s on 4 vCPUs (Intel Xeon)"}, {"method": "r²SCAN+rVV10", "program": "our DFT code", "values": {"volume": 11.84, "a": 3.897}, "minus_measured": {"volume": -0.07, "a": -0.008}, "volume_above_measured_percent": -0.6, "vCPU_hours": 0.026, "longest_run": "Our DFT code, r²SCAN+rVV10 single point (5 atoms, 128 k-points, spin-polarised): 7 s on 4 vCPUs (Intel Xeon)"}, {"method": "SCAN", "program": "VASP 6.6.1", "values": {"volume": 11.84, "a": 3.897}, "minus_measured": {"volume": -0.07, "a": -0.008}, "volume_above_measured_percent": -0.6}], "hybrid functionals": [{"method": "B3LYP", "program": "our DFT code", "values": {"volume": 12.12, "a": 3.928}, "minus_measured": {"volume": 0.21, "a": 0.023}, "volume_above_measured_percent": 1.8, "vCPU_hours": 0.17, "longest_run": "Our DFT code, B3LYP relaxation (5 atoms, 5×5×5 k-mesh, 4 steps): 18 s on 16 vCPUs (Intel Xeon)"}, {"method": "HSE06", "program": "our DFT code", "values": {"volume": 11.81, "a": 3.895}, "minus_measured": {"volume": -0.1, "a": -0.01}, "volume_above_measured_percent": -0.8, "vCPU_hours": 0.14, "longest_run": "Our DFT code, HSE06 relaxation (5 atoms, 5×5×5 k-mesh, 4 steps): 17 s on 16 vCPUs (Intel Xeon)"}, {"method": "HSE06", "program": "VASP 6.6.1", "values": {"volume": 11.82, "a": 3.895}, "minus_measured": {"volume": -0.09, "a": -0.01}, "volume_above_measured_percent": -0.8}, {"method": "HSE06+D3", "program": "our DFT code", "values": {"volume": 11.52, "a": 3.861}, "minus_measured": {"volume": -0.39, "a": -0.044}, "volume_above_measured_percent": -3.3, "vCPU_hours": 0.15, "longest_run": "Our DFT code, HSE06+D3 relaxation (5 atoms, 5×5×5 k-mesh, 4 steps): 13 s on 16 vCPUs (Intel Xeon)"}, {"method": "HSEsol", "program": "our DFT code", "values": {"volume": 11.54, "a": 3.864}, "minus_measured": {"volume": -0.37, "a": -0.041}, "volume_above_measured_percent": -3.1, "vCPU_hours": 0.2, "longest_run": "Our DFT code, HSEsol relaxation (5 atoms, 5×5×5 k-mesh, 4 steps): 29 s on 16 vCPUs (Intel Xeon)"}, {"method": "PBE0", "program": "our DFT code", "values": {"volume": 11.81, "a": 3.894}, "minus_measured": {"volume": -0.1, "a": -0.011}, "volume_above_measured_percent": -0.9, "vCPU_hours": 0.13, "longest_run": "Our DFT code, PBE0 relaxation (5 atoms, 5×5×5 k-mesh, 4 steps): 16 s on 16 vCPUs (Intel Xeon)"}, {"method": "r²SCAN0", "program": "our DFT code", "values": {"volume": 11.69, "a": 3.881}, "minus_measured": {"volume": -0.22, "a": -0.024}, "volume_above_measured_percent": -1.8, "vCPU_hours": 0.26, "longest_run": "Our DFT code, r²SCAN0 relaxation (5 atoms, 5×5×5 k-mesh, 3 steps): 36 s on 16 vCPUs (Intel Xeon)"}, {"method": "r²SCANh", "program": "our DFT code", "values": {"volume": 11.83, "a": 3.896}, "minus_measured": {"volume": -0.08, "a": -0.009}, "volume_above_measured_percent": -0.7, "vCPU_hours": 0.3, "longest_run": "Our DFT code, r²SCANh relaxation (5 atoms, 5×5×5 k-mesh, 3 steps): 54 s on 16 vCPUs (Intel Xeon)"}]}, "without_a_value": [{"methods": ["r²SCAN-L in VASP"], "why": "Our set-up doesn't run it."}, {"methods": ["OFR2 in VASP"], "why": "Our set-up doesn't run it."}]}